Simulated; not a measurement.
{"formula": "GdAg2", "space_group": "I4/mmm", "property": "magnetic order and moments", "units": {}, "notes": ["A real order can be non-collinear, or repeat over a longer distance than any of the few arrangements that are calculated.", "A calculated order is given here only by its sort, so an antiferromagnetic one may have another pattern than the measured one.", "The measured volume is a single paper's, mostly at room temperature, and other papers' can differ from it by 1 or 2%.", "The starting structure is a measured one from the Crystallography Open Database, with 3 atoms in the primitive cell.", "Each ground state has the lowest of a few collinear magnetic orders, which needn't be the real crystal's.", "A method without structure_from relaxed the crystal itself. Its time sums all of its runs on this crystal, with any search of magnetic orders. A method with structure_from starts from that ground state, whose runs its time leaves out, and so does one with relaxed_again_from, which then relaxes the crystal by its own method. Runs on elements and free atoms, which many crystals share, are mostly left out too. Machines differ, so like runs' times can differ severalfold. K-points are counted before symmetry."], "measured": [{"quantity": "magnetic order", "value": "antiferromagnetic", "conditions": "modulated, with k = (0.362, 0, 1), by neutron diffraction, at low temperature", "source": "Gignoux et al., Journal of Magnetism and Magnetic Materials, 1991"}], "calculated": {"the local density approximation": [{"method": "LDA, among collinear orders", "program": "our DFT code", "values": {"magnetic order": "antiferromagnetic"}, "volume_above_measured_percent": -7.6, "vCPU_hours": 0.35, "longest_run": "Our DFT code, LDA single point (6 atoms, 1,944 k-points, spin-polarised): 20 s on 16 vCPUs (Intel Xeon)"}], "GGAs": [{"method": "AM05, among collinear orders", "program": "VASP 6.6.1", "values": {"magnetic order": "antiferromagnetic"}, "volume_above_measured_percent": -3.4}, {"method": "BLYP, among collinear orders", "program": "our DFT code", "values": {"magnetic order": "antiferromagnetic"}, "volume_above_measured_percent": 9.6, "vCPU_hours": 0.39, "longest_run": "Our DFT code, BLYP single point (6 atoms, 1,728 k-points, spin-polarised): 45 s on 16 vCPUs (Intel Xeon)"}, {"method": "PBE, among collinear orders", "program": "VASP 6.6.1", "values": {"magnetic order": "antiferromagnetic"}, "volume_above_measured_percent": 2.5}, {"method": "PBE, among collinear orders", "program": "our DFT code", "values": {"magnetic order": "antiferromagnetic"}, "volume_above_measured_percent": 2.4, "vCPU_hours": 0.67, "longest_run": "Our DFT code, PBE single point with band energies (6 atoms, 1,600 k-points, bands at 274 k-points, spin-polarised): 79 s on 16 vCPUs (Intel Xeon)"}, {"method": "PBEsol, among collinear orders", "program": "our DFT code", "values": {"magnetic order": "antiferromagnetic"}, "volume_above_measured_percent": -3.9, "vCPU_hours": 0.33, "longest_run": "Our DFT code, PBEsol single point with band energies (6 atoms, 1,944 k-points, bands at 312 k-points, spin-polarised): 32 s on 16 vCPUs (AMD EPYC)"}, {"method": "PBEsol, among collinear orders", "program": "VASP 6.6.1", "values": {"magnetic order": "antiferromagnetic"}, "volume_above_measured_percent": -3.8}, {"method": "revPBE, among collinear orders", "program": "our DFT code", "values": {"magnetic order": "antiferromagnetic"}, "volume_above_measured_percent": 5.6, "vCPU_hours": 0.32, "longest_run": "Our DFT code, revPBE single point with band energies (6 atoms, 1,600 k-points, bands at 266 k-points, spin-polarised): 28 s on 16 vCPUs (Intel Xeon)"}, {"method": "RPBE, among collinear orders", "program": "our DFT code", "values": {"magnetic order": "antiferromagnetic"}, "volume_above_measured_percent": 6.9, "vCPU_hours": 0.31, "longest_run": "Our DFT code, RPBE single point with band energies (6 atoms, 1,600 k-points, bands at 266 k-points, spin-polarised): 15 s on 16 vCPUs (AMD EPYC)"}], "GGAs with dispersion forces": [{"method": "BEEF-vdW, among collinear orders", "program": "VASP 6.6.1", "values": {"magnetic order": "antiferromagnetic"}, "volume_above_measured_percent": 6.5}, {"method": "optB86b-vdW, among collinear orders", "program": "VASP 6.6.1", "values": {"magnetic order": "antiferromagnetic"}, "volume_above_measured_percent": -1.3}, {"method": "optB88-vdW, among collinear orders", "program": "VASP 6.6.1", "values": {"magnetic order": "antiferromagnetic"}, "volume_above_measured_percent": 1.3}, {"method": "PBE+D3, among collinear orders", "program": "our DFT code", "values": {"magnetic order": "antiferromagnetic"}, "volume_above_measured_percent": -3.0, "vCPU_hours": 0.51, "longest_run": "Our DFT code, PBE+D3 relaxation (6 atoms, 1,944 k-points, spin-polarised, 4 steps): 70 s on 16 vCPUs (Intel Xeon)"}, {"method": "rev-vdW-DF2, among collinear orders", "program": "VASP 6.6.1", "values": {"magnetic order": "antiferromagnetic"}, "volume_above_measured_percent": -0.7}, {"method": "revPBE+D3, among collinear orders", "program": "our DFT code", "values": {"magnetic order": "antiferromagnetic"}, "volume_above_measured_percent": -4.8, "vCPU_hours": 0.3, "longest_run": "Our DFT code, revPBE+D3 single point (12 atoms, 128 k-points, spin-polarised, light settings): 21 s on 4 vCPUs (AMD EPYC)"}, {"method": "rVV10, among collinear orders", "program": "VASP 6.6.1", "values": {"magnetic order": "antiferromagnetic"}, "volume_above_measured_percent": 3.5}, {"method": "vdW-DF-cx, among collinear orders", "program": "VASP 6.6.1", "values": {"magnetic order": "antiferromagnetic"}, "volume_above_measured_percent": -3.1}, {"method": "vdW-DF2, among collinear orders", "program": "VASP 6.6.1", "values": {"magnetic order": "antiferromagnetic"}, "volume_above_measured_percent": 13.8}, {"method": "vdW-DF3-opt2, among collinear orders", "program": "VASP 6.6.1", "values": {"magnetic order": "antiferromagnetic"}, "volume_above_measured_percent": -1.2}], "meta-GGAs": [{"method": "LAK, among collinear orders", "program": "VASP 6.6.1", "values": {"magnetic order": "antiferromagnetic"}, "volume_above_measured_percent": 8.3}, {"method": "r²SCAN+D3, among collinear orders", "program": "our DFT code", "values": {"magnetic order": "antiferromagnetic"}, "volume_above_measured_percent": -2.8, "vCPU_hours": 0.48, "longest_run": "Our DFT code, r²SCAN+D3 single point (12 atoms, 128 k-points, spin-polarised, light settings): 37 s on 4 vCPUs (AMD EPYC)"}, {"method": "r²SCAN+D4, among collinear orders", "program": "our DFT code", "values": {"magnetic order": "antiferromagnetic"}, "volume_above_measured_percent": -1.7, "vCPU_hours": 0.37, "longest_run": "Our DFT code, r²SCAN+D4 single point (6 atoms, 1,944 k-points, spin-polarised): 19 s on 16 vCPUs (Intel Xeon)"}, {"method": "r²SCAN+rVV10, among collinear orders", "program": "our DFT code", "values": {"magnetic order": "antiferromagnetic"}, "volume_above_measured_percent": -2.3, "vCPU_hours": 0.5, "longest_run": "Our DFT code, r²SCAN+rVV10 single point with band energies (6 atoms, 1,944 k-points, bands at 268 k-points, spin-polarised): 34 s on 16 vCPUs (Intel Xeon)"}, {"method": "r²SCAN, among collinear orders", "program": "our DFT code", "values": {"magnetic order": "antiferromagnetic"}, "volume_above_measured_percent": -0.4, "vCPU_hours": 0.34, "longest_run": "Our DFT code, r²SCAN relaxation (3 atoms, 3,888 k-points, spin-polarised, 4 steps): 20 s on 16 vCPUs (Intel Xeon)"}, {"method": "r²SCAN, among collinear orders", "program": "VASP 6.6.1", "values": {"magnetic order": "antiferromagnetic"}, "volume_above_measured_percent": -0.4}, {"method": "r²SCAN, among collinear orders", "program": "ABINIT 10.8.3", "values": {"magnetic order": "antiferromagnetic"}, "volume_above_measured_percent": 0.0}], "hybrid functionals": [{"method": "B3LYP, among a few collinear orders from r²SCAN's search", "program": "our DFT code", "qualified_as": {"magnetic order": "undecided"}, "values": {"magnetic order": "antiferromagnetic"}, "volume_above_measured_percent": 6.7, "vCPU_hours": 259, "longest_run": "Our DFT code, B3LYP relaxation (3 atoms, 512 k-points, spin-polarised, 8 steps): 11 h on 16 vCPUs (AMD EPYC)"}, {"method": "HSE06+D3, among a few collinear orders from r²SCAN's search", "program": "our DFT code", "qualified_as": {"magnetic order": "undecided"}, "values": {"magnetic order": "antiferromagnetic"}, "volume_above_measured_percent": -5.3, "vCPU_hours": 144, "longest_run": "Our DFT code, HSE06+D3 relaxation (3 atoms, 512 k-points, spin-polarised, 5 steps): 5.6 h on 16 vCPUs (AMD EPYC)"}, {"method": "HSE06, among a few collinear orders from r²SCAN's search", "program": "our DFT code", "qualified_as": {"magnetic order": "undecided"}, "values": {"magnetic order": "antiferromagnetic"}, "volume_above_measured_percent": 1.9, "vCPU_hours": 173, "longest_run": "Our DFT code, HSE06 relaxation (3 atoms, 512 k-points, spin-polarised, 5 steps): 7.2 h on 16 vCPUs (Intel Xeon)"}, {"method": "HSEsol, among a few collinear orders from r²SCAN's search", "program": "our DFT code", "qualified_as": {"magnetic order": "undecided"}, "values": {"magnetic order": "antiferromagnetic"}, "volume_above_measured_percent": -2.4, "vCPU_hours": 115, "longest_run": "Our DFT code, HSEsol relaxation (3 atoms, 512 k-points, spin-polarised, 4 steps): 3.8 h on 16 vCPUs (AMD EPYC)"}, {"method": "PBE0, among a few collinear orders from r²SCAN's search", "program": "our DFT code", "qualified_as": {"magnetic order": "undecided"}, "values": {"magnetic order": "antiferromagnetic"}, "volume_above_measured_percent": 1.7, "vCPU_hours": 131, "longest_run": "Our DFT code, PBE0 relaxation (3 atoms, 512 k-points, spin-polarised, 4 steps): 3.1 h on 16 vCPUs (Intel Xeon)"}, {"method": "r²SCAN0, among a few collinear orders from r²SCAN's search", "program": "our DFT code", "qualified_as": {"magnetic order": "undecided"}, "values": {"magnetic order": "antiferromagnetic"}, "volume_above_measured_percent": 0.3, "vCPU_hours": 159, "longest_run": "Our DFT code, r²SCAN0 relaxation (3 atoms, 512 k-points, spin-polarised, 4 steps): 4.9 h on 16 vCPUs (AMD EPYC)"}, {"method": "r²SCANh, among a few collinear orders from r²SCAN's search", "program": "our DFT code", "qualified_as": {"magnetic order": "undecided"}, "values": {"magnetic order": "antiferromagnetic"}, "volume_above_measured_percent": -0.1, "vCPU_hours": 105, "longest_run": "Our DFT code, r²SCANh relaxation (3 atoms, 512 k-points, spin-polarised, 4 steps): 2.9 h on 16 vCPUs (AMD EPYC)"}]}, "without_a_value": [{"methods": ["SCAN in VASP"], "why": "Our set-up doesn't run it."}, {"methods": ["revTPSS in VASP"], "why": "Our set-up doesn't run it."}, {"methods": ["MS2 in VASP"], "why": "Our set-up doesn't run it."}, {"methods": ["r²SCAN-L in VASP"], "why": "Our set-up doesn't run it."}, {"methods": ["OFR2 in VASP"], "why": "Our set-up doesn't run it."}]}